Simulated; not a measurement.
{"formula": "Tl3VS4", "space_group": "I-43m", "property": "cell", "units": {"volume": "Å³ per atom", "a": "Å"}, "notes": ["The measured volume is a single paper's, mostly at room temperature, and other papers' can differ from it by 1 or 2%.", "A calculated cell leaves out zero-point and thermal expansion, unless its method names them.", "The starting structure is a measured one from the Crystallography Open Database, with 8 atoms in the primitive cell.", "The ground states with a U are in PBE+U (U = 2.4 eV on V).", "A method without structure_from relaxed the crystal itself. Its time sums all of its runs on this crystal, with any search of magnetic orders. A method with structure_from starts from that ground state, whose runs its time leaves out, and so does one with relaxed_again_from, which then relaxes the crystal by its own method. Runs on elements and free atoms, which many crystals share, are mostly left out too. Machines differ, so like runs' times can differ severalfold. K-points are counted before symmetry."], "measured": [{"quantity": "volume", "value": 26.41, "conditions": "at an unlisted temperature", "source": "Comptes Rendus Hebdomadaires des Seances de l'Academie des Sciences, Serie C, Sciences Chimiques 287, 47, 1978; COD 1530958"}, {"quantity": "a", "value": 7.504, "conditions": "at an unlisted temperature", "source": "Comptes Rendus Hebdomadaires des Seances de l'Academie des Sciences, Serie C, Sciences Chimiques 287, 47, 1978; COD 1530958"}], "calculated": {"the local density approximation": [{"method": "LDA", "program": "our DFT code", "values": {"volume": 24.48, "a": 7.317}, "minus_measured": {"volume": -1.93, "a": -0.187}, "volume_above_measured_percent": -7.3, "vCPU_hours": 0.032, "longest_run": "Our DFT code, LDA relaxation (8 atoms, 4×4×4 k-mesh, 5 steps): 7 s on 4 vCPUs (AMD EPYC)"}], "GGAs": [{"method": "AM05", "program": "VASP 6.6.1", "values": {"volume": 26.64, "a": 7.526}, "minus_measured": {"volume": 0.23, "a": 0.022}, "volume_above_measured_percent": 0.9}, {"method": "BLYP", "program": "our DFT code", "values": {"volume": 31.28, "a": 7.94}, "minus_measured": {"volume": 4.87, "a": 0.436}, "volume_above_measured_percent": 18.5, "vCPU_hours": 0.034, "longest_run": "Our DFT code, BLYP relaxation (8 atoms, 4×4×4 k-mesh, 6 steps): 8 s on 4 vCPUs (AMD EPYC)"}, {"method": "PBE", "program": "VASP 6.6.1", "values": {"volume": 28.3, "a": 7.679}, "minus_measured": {"volume": 1.89, "a": 0.175}, "volume_above_measured_percent": 7.1}, {"method": "PBE", "program": "our DFT code", "values": {"volume": 28.29, "a": 7.678}, "minus_measured": {"volume": 1.88, "a": 0.174}, "volume_above_measured_percent": 7.1, "vCPU_hours": 0.038, "longest_run": "Our DFT code, PBE single point (8 atoms, 4×4×4 k-mesh, spin-polarised): 8 s on 4 vCPUs (AMD EPYC)"}, {"method": "PBEsol", "program": "our DFT code", "values": {"volume": 25.75, "a": 7.441}, "minus_measured": {"volume": -0.66, "a": -0.063}, "volume_above_measured_percent": -2.5, "vCPU_hours": 0.036, "longest_run": "Our DFT code, PBEsol relaxation (8 atoms, 6×6×6 k-mesh, 4 steps): 8 s on 4 vCPUs (AMD EPYC)"}, {"method": "PBEsol", "program": "VASP 6.6.1", "values": {"volume": 25.77, "a": 7.443}, "minus_measured": {"volume": -0.64, "a": -0.061}, "volume_above_measured_percent": -2.4}, {"method": "revPBE", "program": "our DFT code", "values": {"volume": 30.16, "a": 7.844}, "minus_measured": {"volume": 3.75, "a": 0.34}, "volume_above_measured_percent": 14.2, "vCPU_hours": 0.034, "longest_run": "Our DFT code, revPBE relaxation (8 atoms, 4×4×4 k-mesh, 6 steps): 8 s on 4 vCPUs (AMD EPYC)"}, {"method": "RPBE", "program": "our DFT code", "values": {"volume": 30.92, "a": 7.909}, "minus_measured": {"volume": 4.51, "a": 0.405}, "volume_above_measured_percent": 17.1, "vCPU_hours": 0.036, "longest_run": "Our DFT code, RPBE single point (8 atoms, 4×4×4 k-mesh, spin-polarised): 8 s on 4 vCPUs (AMD EPYC)"}], "GGAs with dispersion forces": [{"method": "BEEF-vdW", "program": "VASP 6.6.1", "values": {"volume": 29.45, "a": 7.781}, "minus_measured": {"volume": 3.04, "a": 0.277}, "volume_above_measured_percent": 11.5}, {"method": "optB86b-vdW", "program": "VASP 6.6.1", "values": {"volume": 26.61, "a": 7.523}, "minus_measured": {"volume": 0.2, "a": 0.019}, "volume_above_measured_percent": 0.8}, {"method": "optB88-vdW", "program": "VASP 6.6.1", "values": {"volume": 27.32, "a": 7.589}, "minus_measured": {"volume": 0.91, "a": 0.085}, "volume_above_measured_percent": 3.4}, {"method": "PBE+D3", "program": "our DFT code", "values": {"volume": 26.36, "a": 7.5}, "minus_measured": {"volume": -0.05, "a": -0.004}, "volume_above_measured_percent": -0.2, "vCPU_hours": 0.038, "longest_run": "Our DFT code, PBE+D3 single point (8 atoms, 4×4×4 k-mesh, spin-polarised): 9 s on 4 vCPUs (AMD EPYC)"}, {"method": "rev-vdW-DF2", "program": "VASP 6.6.1", "values": {"volume": 26.84, "a": 7.545}, "minus_measured": {"volume": 0.43, "a": 0.041}, "volume_above_measured_percent": 1.6}, {"method": "revPBE+D3", "program": "our DFT code", "values": {"volume": 26.13, "a": 7.477}, "minus_measured": {"volume": -0.28, "a": -0.027}, "volume_above_measured_percent": -1.1, "vCPU_hours": 0.036, "longest_run": "Our DFT code, revPBE+D3 single point (8 atoms, 4×4×4 k-mesh, spin-polarised): 7 s on 4 vCPUs (AMD EPYC)"}, {"method": "rVV10", "program": "VASP 6.6.1", "values": {"volume": 27.55, "a": 7.61}, "minus_measured": {"volume": 1.14, "a": 0.106}, "volume_above_measured_percent": 4.3}, {"method": "vdW-DF-cx", "program": "VASP 6.6.1", "values": {"volume": 25.97, "a": 7.463}, "minus_measured": {"volume": -0.44, "a": -0.041}, "volume_above_measured_percent": -1.6}, {"method": "vdW-DF2", "program": "VASP 6.6.1", "values": {"volume": 30.69, "a": 7.889}, "minus_measured": {"volume": 4.28, "a": 0.385}, "volume_above_measured_percent": 16.2}, {"method": "vdW-DF3-opt2", "program": "VASP 6.6.1", "values": {"volume": 26.54, "a": 7.516}, "minus_measured": {"volume": 0.13, "a": 0.012}, "volume_above_measured_percent": 0.5}], "meta-GGAs": [{"method": "LAK", "program": "VASP 6.6.1", "values": {"volume": 29.56, "a": 7.791}, "minus_measured": {"volume": 3.15, "a": 0.287}, "volume_above_measured_percent": 11.9}, {"method": "MS2", "program": "VASP 6.6.1", "values": {"volume": 26.78, "a": 7.539}, "minus_measured": {"volume": 0.37, "a": 0.035}, "volume_above_measured_percent": 1.4}, {"method": "OFR2", "program": "VASP 6.6.1", "values": {"volume": 26.28, "a": 7.492}, "minus_measured": {"volume": -0.13, "a": -0.012}, "volume_above_measured_percent": -0.5}, {"method": "revTPSS", "program": "VASP 6.6.1", "values": {"volume": 26.66, "a": 7.528}, "minus_measured": {"volume": 0.25, "a": 0.024}, "volume_above_measured_percent": 1.0}, {"method": "r²SCAN", "program": "our DFT code", "values": {"volume": 27.33, "a": 7.591}, "minus_measured": {"volume": 0.92, "a": 0.087}, "volume_above_measured_percent": 3.5, "vCPU_hours": 0.043, "longest_run": "Our DFT code, r²SCAN single point (8 atoms, 4×4×4 k-mesh, spin-polarised): 10 s on 4 vCPUs (AMD EPYC)"}, {"method": "r²SCAN", "program": "VASP 6.6.1", "values": {"volume": 27.34, "a": 7.591}, "minus_measured": {"volume": 0.93, "a": 0.087}, "volume_above_measured_percent": 3.5}, {"method": "r²SCAN", "program": "ABINIT 10.8.3", "values": {"volume": 27.4, "a": 7.597}, "minus_measured": {"volume": 0.99, "a": 0.093}, "volume_above_measured_percent": 3.8}, {"method": "r²SCAN+D3", "program": "our DFT code", "values": {"volume": 26.53, "a": 7.515}, "minus_measured": {"volume": 0.12, "a": 0.011}, "volume_above_measured_percent": 0.5, "vCPU_hours": 0.049, "longest_run": "Our DFT code, r²SCAN+D3 single point (8 atoms, 4×4×4 k-mesh, spin-polarised): 10 s on 4 vCPUs (AMD EPYC)"}, {"method": "r²SCAN+D4", "program": "our DFT code", "values": {"volume": 26.8, "a": 7.541}, "minus_measured": {"volume": 0.39, "a": 0.037}, "volume_above_measured_percent": 1.5, "vCPU_hours": 0.051, "longest_run": "Our DFT code, r²SCAN+D4 single point with band energies (8 atoms, 4×4×4 k-mesh, bands at 32 k-points): 13 s on 4 vCPUs (Intel Xeon)"}, {"method": "r²SCAN+rVV10", "program": "our DFT code", "values": {"volume": 26.4, "a": 7.503}, "minus_measured": {"volume": -0.01, "a": -0.001}, "volume_above_measured_percent": 0.0, "vCPU_hours": 0.05, "longest_run": "Our DFT code, r²SCAN+rVV10 single point (8 atoms, 4×4×4 k-mesh, spin-polarised): 10 s on 4 vCPUs (AMD EPYC)"}, {"method": "r²SCAN-L", "program": "VASP 6.6.1", "values": {"volume": 27.66, "a": 7.62}, "minus_measured": {"volume": 1.25, "a": 0.116}, "volume_above_measured_percent": 4.7}, {"method": "SCAN", "program": "VASP 6.6.1", "values": {"volume": 27.06, "a": 7.565}, "minus_measured": {"volume": 0.65, "a": 0.061}, "volume_above_measured_percent": 2.5}], "functionals with a Hubbard U": [{"method": "PBE+U", "program": "our DFT code", "values": {"volume": 28.41, "a": 7.689}, "minus_measured": {"volume": 2.0, "a": 0.185}, "volume_above_measured_percent": 7.6, "vCPU_hours": 0.049, "longest_run": "Our DFT code, PBE+U single point with band energies (8 atoms, 6×6×6 k-mesh, bands at 32 k-points): 13 s on 4 vCPUs (Intel Xeon)"}], "hybrid functionals": [{"method": "B3LYP", "program": "our DFT code", "values": {"volume": 30.28, "a": 7.854}, "minus_measured": {"volume": 3.87, "a": 0.35}, "volume_above_measured_percent": 14.7, "vCPU_hours": 0.36, "longest_run": "Our DFT code, B3LYP relaxation (8 atoms, 3×3×3 k-mesh, 5 steps): 60 s on 16 vCPUs (Intel Xeon)"}, {"method": "HSE06", "program": "our DFT code", "values": {"volume": 27.86, "a": 7.639}, "minus_measured": {"volume": 1.45, "a": 0.135}, "volume_above_measured_percent": 5.5, "vCPU_hours": 0.28, "longest_run": "Our DFT code, HSE06 single point with band energies (8 atoms, 4×4×4 k-mesh, bands at 1 k-point): 22 s on 16 vCPUs (AMD EPYC)"}, {"method": "HSE06+D3", "program": "our DFT code", "values": {"volume": 25.5, "a": 7.417}, "minus_measured": {"volume": -0.91, "a": -0.087}, "volume_above_measured_percent": -3.5, "vCPU_hours": 0.16, "longest_run": "Our DFT code, HSE06+D3 relaxation (8 atoms, 3×3×3 k-mesh, 4 steps): 15 s on 16 vCPUs (AMD EPYC)"}, {"method": "HSEsol", "program": "our DFT code", "values": {"volume": 26.05, "a": 7.47}, "minus_measured": {"volume": -0.36, "a": -0.034}, "volume_above_measured_percent": -1.4, "vCPU_hours": 0.4, "longest_run": "Our DFT code, HSEsol relaxation (8 atoms, 3×3×3 k-mesh, 5 steps): 62 s on 16 vCPUs (AMD EPYC)"}, {"method": "PBE0", "program": "our DFT code", "values": {"volume": 27.79, "a": 7.632}, "minus_measured": {"volume": 1.38, "a": 0.128}, "volume_above_measured_percent": 5.2, "vCPU_hours": 0.23, "longest_run": "Our DFT code, PBE0 single point with band energies (8 atoms, 4×4×4 k-mesh, bands at 1 k-point): 23 s on 16 vCPUs (AMD EPYC)"}, {"method": "r²SCAN0", "program": "our DFT code", "values": {"volume": 27.37, "a": 7.594}, "minus_measured": {"volume": 0.96, "a": 0.09}, "volume_above_measured_percent": 3.7, "vCPU_hours": 0.28, "longest_run": "Our DFT code, r²SCAN0 single point with band energies (8 atoms, 4×4×4 k-mesh, bands at 1 k-point): 27 s on 16 vCPUs (AMD EPYC)"}, {"method": "r²SCANh", "program": "our DFT code", "values": {"volume": 27.34, "a": 7.591}, "minus_measured": {"volume": 0.93, "a": 0.087}, "volume_above_measured_percent": 3.5, "vCPU_hours": 0.23, "longest_run": "Our DFT code, r²SCANh relaxation (8 atoms, 3×3×3 k-mesh, 4 steps): 26 s on 16 vCPUs (AMD EPYC)"}]}}